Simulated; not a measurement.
{"formula": "Bi2ZnB2O7", "space_group": "Pba2", "property": "cell", "units": {"volume": "Å³ per atom", "a": "Å", "b": "Å", "c": "Å"}, "notes": ["The measured volume is a single paper's, mostly at room temperature, and other papers' can differ from it by 1 or 2%.", "A calculated cell leaves out zero-point and thermal expansion, unless its method names them.", "The starting structure is a measured one from the Crystallography Open Database, with 48 atoms in the primitive cell.", "A method without structure_from relaxed the crystal itself. Its time sums all of its runs on this crystal, with any search of magnetic orders. A method with structure_from starts from that ground state, whose runs its time leaves out, and so does one with relaxed_again_from, which then relaxes the crystal by its own method. Runs on elements and free atoms, which many crystals share, are mostly left out too. Machines differ, so like runs' times can differ severalfold. K-points are counted before symmetry."], "measured": [{"quantity": "volume", "value": 12.13, "conditions": "at an unlisted temperature", "source": "Li et al., Crystal Growth & Design, 2009; COD 4509555"}, {"quantity": "a", "value": 10.823, "conditions": "at an unlisted temperature", "source": "Li et al., Crystal Growth & Design, 2009; COD 4509555"}, {"quantity": "b", "value": 11.016, "conditions": "at an unlisted temperature", "source": "Li et al., Crystal Growth & Design, 2009; COD 4509555"}, {"quantity": "c", "value": 4.884, "conditions": "at an unlisted temperature", "source": "Li et al., Crystal Growth & Design, 2009; COD 4509555"}], "calculated": {"the local density approximation": [{"method": "LDA", "program": "our DFT code", "values": {"volume": 11.65, "a": 10.668, "b": 10.816, "c": 4.846}, "minus_measured": {"volume": -0.48, "a": -0.155, "b": -0.2, "c": -0.038}, "volume_above_measured_percent": -4.0, "vCPU_hours": 1.6, "longest_run": "Our DFT code, LDA relaxation (48 atoms, 24 k-points, 9 steps): 2.3 min on 16 vCPUs (Intel Xeon)"}], "GGAs": [{"method": "AM05", "program": "VASP 6.6.1", "values": {"volume": 12.18, "a": 10.829, "b": 11.003, "c": 4.907}, "minus_measured": {"volume": 0.05, "a": 0.006, "b": -0.013, "c": 0.023}, "volume_above_measured_percent": 0.4}, {"method": "BLYP", "program": "our DFT code", "values": {"volume": 13.06, "a": 11.087, "b": 11.286, "c": 5.008}, "minus_measured": {"volume": 0.93, "a": 0.264, "b": 0.27, "c": 0.124}, "volume_above_measured_percent": 7.6, "vCPU_hours": 1.7, "longest_run": "Our DFT code, BLYP relaxation (48 atoms, 16 k-points, 13 steps): 3.1 min on 16 vCPUs (Intel Xeon)"}, {"method": "PBE", "program": "VASP 6.6.1", "values": {"volume": 12.59, "a": 10.956, "b": 11.14, "c": 4.952}, "minus_measured": {"volume": 0.46, "a": 0.133, "b": 0.124, "c": 0.068}, "volume_above_measured_percent": 3.8}, {"method": "PBE", "program": "our DFT code", "values": {"volume": 12.59, "a": 10.956, "b": 11.134, "c": 4.954}, "minus_measured": {"volume": 0.46, "a": 0.133, "b": 0.118, "c": 0.07}, "volume_above_measured_percent": 3.8, "vCPU_hours": 2.2, "longest_run": "Our DFT code, PBE relaxation (48 atoms, 16 k-points, 11 steps): 4.1 min on 16 vCPUs (Intel Xeon)"}, {"method": "PBEsol", "program": "our DFT code", "values": {"volume": 12.05, "a": 10.795, "b": 10.949, "c": 4.895}, "minus_measured": {"volume": -0.08, "a": -0.028, "b": -0.067, "c": 0.011}, "volume_above_measured_percent": -0.6, "vCPU_hours": 1.4, "longest_run": "Our DFT code, PBEsol relaxation (48 atoms, 16 k-points, 10 steps): 2.4 min on 16 vCPUs (Intel Xeon)"}, {"method": "PBEsol", "program": "VASP 6.6.1", "values": {"volume": 12.06, "a": 10.798, "b": 10.954, "c": 4.896}, "minus_measured": {"volume": -0.07, "a": -0.025, "b": -0.062, "c": 0.012}, "volume_above_measured_percent": -0.6}, {"method": "revPBE", "program": "our DFT code", "values": {"volume": 12.95, "a": 11.056, "b": 11.264, "c": 4.989}, "minus_measured": {"volume": 0.82, "a": 0.233, "b": 0.248, "c": 0.105}, "volume_above_measured_percent": 6.7, "vCPU_hours": 1.8, "longest_run": "Our DFT code, revPBE relaxation (48 atoms, 16 k-points, 12 steps): 2.8 min on 16 vCPUs (Intel Xeon)"}, {"method": "RPBE", "program": "our DFT code", "values": {"volume": 13.09, "a": 11.097, "b": 11.316, "c": 5.002}, "minus_measured": {"volume": 0.96, "a": 0.274, "b": 0.3, "c": 0.118}, "volume_above_measured_percent": 7.9, "vCPU_hours": 2.9, "longest_run": "Our DFT code, RPBE relaxation (48 atoms, 16 k-points, 15 steps): 8.2 min on 16 vCPUs (Intel Xeon)"}], "GGAs with dispersion forces": [{"method": "BEEF-vdW", "program": "VASP 6.6.1", "values": {"volume": 12.72, "a": 10.993, "b": 11.164, "c": 4.975}, "minus_measured": {"volume": 0.59, "a": 0.17, "b": 0.148, "c": 0.091}, "volume_above_measured_percent": 4.9}, {"method": "optB86b-vdW", "program": "VASP 6.6.1", "values": {"volume": 12.22, "a": 10.849, "b": 10.98, "c": 4.923}, "minus_measured": {"volume": 0.09, "a": 0.026, "b": -0.036, "c": 0.039}, "volume_above_measured_percent": 0.7}, {"method": "optB88-vdW", "program": "VASP 6.6.1", "values": {"volume": 12.34, "a": 10.887, "b": 11.017, "c": 4.938}, "minus_measured": {"volume": 0.21, "a": 0.064, "b": 0.001, "c": 0.054}, "volume_above_measured_percent": 1.7}, {"method": "PBE+D3", "program": "our DFT code", "values": {"volume": 12.25, "a": 10.861, "b": 11, "c": 4.923}, "minus_measured": {"volume": 0.12, "a": 0.038, "b": -0.016, "c": 0.039}, "volume_above_measured_percent": 1.0, "vCPU_hours": 1.4, "longest_run": "Our DFT code, PBE+D3 relaxation (48 atoms, 16 k-points, 12 steps): 2.5 min on 16 vCPUs (Intel Xeon)"}, {"method": "rev-vdW-DF2", "program": "VASP 6.6.1", "values": {"volume": 12.26, "a": 10.864, "b": 10.997, "c": 4.926}, "minus_measured": {"volume": 0.13, "a": 0.041, "b": -0.019, "c": 0.042}, "volume_above_measured_percent": 1.1}, {"method": "revPBE+D3", "program": "our DFT code", "values": {"volume": 12.26, "a": 10.87, "b": 10.991, "c": 4.924}, "minus_measured": {"volume": 0.13, "a": 0.047, "b": -0.025, "c": 0.04}, "volume_above_measured_percent": 1.0, "vCPU_hours": 2.3, "longest_run": "Our DFT code, revPBE+D3 relaxation (48 atoms, 16 k-points, 12 steps): 4.3 min on 16 vCPUs (Intel Xeon)"}, {"method": "rVV10", "program": "VASP 6.6.1", "values": {"volume": 12.53, "a": 10.951, "b": 11.062, "c": 4.966}, "minus_measured": {"volume": 0.4, "a": 0.128, "b": 0.046, "c": 0.082}, "volume_above_measured_percent": 3.3}, {"method": "vdW-DF-cx", "program": "VASP 6.6.1", "values": {"volume": 12.11, "a": 10.813, "b": 10.948, "c": 4.908}, "minus_measured": {"volume": -0.02, "a": -0.01, "b": -0.068, "c": 0.024}, "volume_above_measured_percent": -0.2}, {"method": "vdW-DF2", "program": "VASP 6.6.1", "values": {"volume": 13.11, "a": 11.118, "b": 11.254, "c": 5.031}, "minus_measured": {"volume": 0.98, "a": 0.295, "b": 0.238, "c": 0.147}, "volume_above_measured_percent": 8.1}, {"method": "vdW-DF3-opt2", "program": "VASP 6.6.1", "values": {"volume": 12.2, "a": 10.845, "b": 10.979, "c": 4.918}, "minus_measured": {"volume": 0.07, "a": 0.022, "b": -0.037, "c": 0.034}, "volume_above_measured_percent": 0.6}], "meta-GGAs": [{"method": "LAK", "program": "VASP 6.6.1", "values": {"volume": 12.57, "a": 10.951, "b": 11.14, "c": 4.947}, "minus_measured": {"volume": 0.44, "a": 0.128, "b": 0.124, "c": 0.063}, "volume_above_measured_percent": 3.6}, {"method": "MS2", "program": "VASP 6.6.1", "values": {"volume": 12.06, "a": 10.796, "b": 10.962, "c": 4.893}, "minus_measured": {"volume": -0.07, "a": -0.027, "b": -0.054, "c": 0.009}, "volume_above_measured_percent": -0.6}, {"method": "revTPSS", "program": "VASP 6.6.1", "values": {"volume": 12.22, "a": 10.856, "b": 10.989, "c": 4.917}, "minus_measured": {"volume": 0.09, "a": 0.033, "b": -0.027, "c": 0.033}, "volume_above_measured_percent": 0.7}, {"method": "r²SCAN", "program": "our DFT code", "values": {"volume": 12.18, "a": 10.831, "b": 11.009, "c": 4.903}, "minus_measured": {"volume": 0.05, "a": 0.008, "b": -0.007, "c": 0.019}, "volume_above_measured_percent": 0.4, "vCPU_hours": 1.7, "longest_run": "Our DFT code, r²SCAN relaxation (48 atoms, 16 k-points, 9 steps): 2.9 min on 16 vCPUs (AMD EPYC)"}, {"method": "r²SCAN", "program": "VASP 6.6.1", "values": {"volume": 12.19, "a": 10.837, "b": 11.008, "c": 4.905}, "minus_measured": {"volume": 0.06, "a": 0.014, "b": -0.008, "c": 0.021}, "volume_above_measured_percent": 0.5}, {"method": "r²SCAN", "program": "ABINIT 10.8.3", "values": {"volume": 12.2, "a": 10.838, "b": 11.012, "c": 4.907}, "minus_measured": {"volume": 0.07, "a": 0.015, "b": -0.004, "c": 0.023}, "volume_above_measured_percent": 0.6}, {"method": "r²SCAN+D3", "program": "our DFT code", "values": {"volume": 12.04, "a": 10.789, "b": 10.947, "c": 4.892}, "minus_measured": {"volume": -0.09, "a": -0.034, "b": -0.069, "c": 0.008}, "volume_above_measured_percent": -0.8, "vCPU_hours": 2.3, "longest_run": "Our DFT code, r²SCAN+D3 relaxation (48 atoms, 16 k-points, 9 steps): 5.3 min on 16 vCPUs (Intel Xeon)"}, {"method": "r²SCAN+D4", "program": "our DFT code", "values": {"volume": 12.07, "a": 10.798, "b": 10.954, "c": 4.896}, "minus_measured": {"volume": -0.06, "a": -0.025, "b": -0.062, "c": 0.012}, "volume_above_measured_percent": -0.5, "vCPU_hours": 1.2, "longest_run": "Our DFT code, r²SCAN+D4 relaxation (48 atoms, 16 k-points, 10 steps): 84 s on 16 vCPUs (AMD EPYC)"}, {"method": "r²SCAN+rVV10", "program": "our DFT code", "values": {"volume": 12.01, "a": 10.784, "b": 10.934, "c": 4.89}, "minus_measured": {"volume": -0.12, "a": -0.039, "b": -0.082, "c": 0.006}, "volume_above_measured_percent": -1.0, "vCPU_hours": 1.5, "longest_run": "Our DFT code, r²SCAN+rVV10 relaxation (48 atoms, 16 k-points, 9 steps): 2.0 min on 16 vCPUs (AMD EPYC)"}, {"method": "SCAN", "program": "VASP 6.6.1", "values": {"volume": 12.1, "a": 10.808, "b": 10.977, "c": 4.894}, "minus_measured": {"volume": -0.03, "a": -0.015, "b": -0.039, "c": 0.01}, "volume_above_measured_percent": -0.3}], "hybrid functionals": [{"method": "B3LYP", "program": "our DFT code", "values": {"volume": 12.63, "a": 10.965, "b": 11.179, "c": 4.947}, "minus_measured": {"volume": 0.5, "a": 0.142, "b": 0.163, "c": 0.063}, "volume_above_measured_percent": 4.1, "vCPU_hours": 2.8, "longest_run": "Our DFT code, B3LYP relaxation (48 atoms, 8 k-points, 8 steps): 3.6 min on 16 vCPUs (Intel Xeon)"}, {"method": "HSE06", "program": "our DFT code", "values": {"volume": 12.24, "a": 10.852, "b": 11.057, "c": 4.898}, "minus_measured": {"volume": 0.11, "a": 0.029, "b": 0.041, "c": 0.014}, "volume_above_measured_percent": 0.9, "vCPU_hours": 12, "longest_run": "Our DFT code, HSE06 relaxation (48 atoms, 8 k-points, 8 steps): 22 min on 16 vCPUs (AMD EPYC)"}, {"method": "HSE06", "program": "VASP 6.6.1", "values": {"volume": 12.24, "a": 10.851, "b": 11.055, "c": 4.898}, "minus_measured": {"volume": 0.11, "a": 0.028, "b": 0.039, "c": 0.014}, "volume_above_measured_percent": 0.9}, {"method": "HSE06+D3", "program": "our DFT code", "values": {"volume": 11.9, "a": 10.752, "b": 10.916, "c": 4.866}, "minus_measured": {"volume": -0.23, "a": -0.071, "b": -0.1, "c": -0.018}, "volume_above_measured_percent": -1.9, "vCPU_hours": 8.1, "longest_run": "Our DFT code, HSE06+D3 relaxation (48 atoms, 8 k-points, 8 steps): 13 min on 16 vCPUs (AMD EPYC)"}, {"method": "HSEsol", "program": "our DFT code", "values": {"volume": 11.88, "a": 10.737, "b": 10.93, "c": 4.857}, "minus_measured": {"volume": -0.25, "a": -0.086, "b": -0.086, "c": -0.027}, "volume_above_measured_percent": -2.1, "vCPU_hours": 12, "longest_run": "Our DFT code, HSEsol relaxation (48 atoms, 8 k-points, 9 steps): 27 min on 16 vCPUs (Intel Xeon)"}, {"method": "PBE0", "program": "our DFT code", "values": {"volume": 12.23, "a": 10.846, "b": 11.05, "c": 4.896}, "minus_measured": {"volume": 0.1, "a": 0.023, "b": 0.034, "c": 0.012}, "volume_above_measured_percent": 0.8, "vCPU_hours": 2.3, "longest_run": "Our DFT code, PBE0 relaxation (48 atoms, 8 k-points, 8 steps): 1.9 min on 16 vCPUs (AMD EPYC)"}, {"method": "r²SCAN0", "program": "our DFT code", "values": {"volume": 12.01, "a": 10.777, "b": 10.994, "c": 4.867}, "minus_measured": {"volume": -0.12, "a": -0.046, "b": -0.022, "c": -0.017}, "volume_above_measured_percent": -1.0, "vCPU_hours": 2.0, "longest_run": "Our DFT code, r²SCAN0 relaxation (48 atoms, 8 k-points, 9 steps): 2.3 min on 16 vCPUs (AMD EPYC)"}, {"method": "r²SCANh", "program": "our DFT code", "values": {"volume": 12.11, "a": 10.81, "b": 10.998, "c": 4.888}, "minus_measured": {"volume": -0.02, "a": -0.013, "b": -0.018, "c": 0.004}, "volume_above_measured_percent": -0.2, "vCPU_hours": 3.5, "longest_run": "Our DFT code, r²SCANh single point with band energies (48 atoms, 45 k-points, bands at 1 k-point): 3.0 min on 32 vCPUs (Intel Xeon)"}]}, "without_a_value": [{"methods": ["r²SCAN-L in VASP"], "why": "Our set-up doesn't run it."}, {"methods": ["OFR2 in VASP"], "why": "Our set-up doesn't run it."}]}